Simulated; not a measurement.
{"formula": "Re2O7", "space_group": "P2_12_12_1", "property": "formation and cohesive energy", "units": {"formation energy": "eV per atom", "cohesive energy": "eV per atom"}, "notes": ["A measured enthalpy of formation is usually for about 298 K, and from the elements in their standard states. It includes zero-point motion and the heat that the compound and its elements take up from 0 K, which a calculated formation energy leaves out.", "The measured volume is a single paper's, mostly at room temperature, and other papers' can differ from it by 1 or 2%.", "The starting structure is a measured one from the Crystallography Open Database, with 72 atoms in the primitive cell.", "A method without structure_from relaxed the crystal itself. Its time sums all of its runs on this crystal, with any search of magnetic orders. A method with structure_from starts from that ground state, whose runs its time leaves out, and so does one with relaxed_again_from, which then relaxes the crystal by its own method. Runs on elements and free atoms, which many crystals share, are mostly left out too. Machines differ, so like runs' times can differ severalfold. K-points are counted before symmetry."], "caution": "Some of these results are doubtful; see the notes after them.", "measured": [{"quantity": "enthalpy of formation", "value": -1.428, "conditions": "taken here to be of the form with space group P2_12_12_1", "source": "quoted by Yoshitake, Materials, 2025"}, {"quantity": "cohesive energy", "value": 5.21, "conditions": "as an enthalpy, which we made from the first enthalpy of formation above and the elements' measured enthalpies of atomisation at 298 K", "source": "for the elements, Li, A Compendium of Geochemistry, 2000, Table I-2, mostly from the NBS tables of 1982; Cox et al., CODATA Key Values for Thermodynamics, 1989", "remark": "Vibrations, and the free atoms' spin–orbit coupling, usually put such a value below the cohesive energy that is calculated without them, most of all with light or with heavy elements."}], "calculated": {"learned potentials": [{"method": "MACE-MPA-0 (a learned potential that was trained on PBE), at its own relaxed structure and not DFT's", "program": "UPET 0.3.1; MACE 0.3.16; ASE 3.30", "values": {"formation energy": -1.411}, "minus_measured": {"formation energy": 0.017}, "vCPU_hours": 1.1, "longest_run": "The learned potentials MACE-MPA-0, PET-MAD, PET-OMat and PET-OMATPES, relaxation in each (72 atoms): 4.2 min on 4 vCPUs (Intel Xeon)", "time_is_shared_with": ["PET-MAD", "PET-OMATPES", "PET-OMat"]}, {"method": "PET-MAD (a learned potential that was trained on r²SCAN), at its own relaxed structure and not DFT's", "program": "UPET 0.3.1; MACE 0.3.16; ASE 3.30", "values": {"formation energy": -1.632}, "minus_measured": {"formation energy": -0.204}, "vCPU_hours": 1.1, "longest_run": "The learned potentials MACE-MPA-0, PET-MAD, PET-OMat and PET-OMATPES, relaxation in each (72 atoms): 4.2 min on 4 vCPUs (Intel Xeon)", "time_is_shared_with": ["PET-OMATPES", "PET-OMat", "MACE-MPA-0"]}, {"method": "PET-OMat (a learned potential that was trained on PBE), at its own relaxed structure and not DFT's", "program": "UPET 0.3.1; MACE 0.3.16; ASE 3.30", "values": {"formation energy": -1.498}, "minus_measured": {"formation energy": -0.07}, "vCPU_hours": 1.1, "longest_run": "The learned potentials MACE-MPA-0, PET-MAD, PET-OMat and PET-OMATPES, relaxation in each (72 atoms): 4.2 min on 4 vCPUs (Intel Xeon)", "time_is_shared_with": ["PET-MAD", "PET-OMATPES", "MACE-MPA-0"]}, {"method": "PET-OMATPES (a learned potential that was trained on r²SCAN), at its own relaxed structure and not DFT's", "program": "UPET 0.3.1; MACE 0.3.16; ASE 3.30", "values": {"formation energy": -1.512}, "minus_measured": {"formation energy": -0.084}, "vCPU_hours": 1.1, "longest_run": "The learned potentials MACE-MPA-0, PET-MAD, PET-OMat and PET-OMATPES, relaxation in each (72 atoms): 4.2 min on 4 vCPUs (Intel Xeon)", "time_is_shared_with": ["PET-MAD", "PET-OMat", "MACE-MPA-0"]}], "the local density approximation": [{"method": "LDA", "program": "our DFT code", "notes": ["Its PAW files were made for PBE, and in tests two programs' LDA formation energies typically differed by 0.01 eV per atom, and by 0.02 in oxides."], "values": {"formation energy": -1.763}, "minus_measured": {"formation energy": -0.335}, "volume_above_measured_percent": -8.9, "vCPU_hours": 1.6, "longest_run": "Our DFT code, LDA relaxation (72 atoms, 12 k-points, 13 steps): 1.7 min on 16 vCPUs (AMD EPYC)"}], "GGAs": [{"method": "BLYP", "program": "our DFT code", "caution": "Some of these results are doubtful; see the notes after them.", "values": {"formation energy": -1.719}, "minus_measured": {"formation energy": -0.291}, "volume_above_measured_percent": 89.5, "vCPU_hours": 2.0, "longest_run": "Our DFT code, BLYP relaxation (72 atoms, 12 k-points, 25 steps): 3.5 min on 16 vCPUs (AMD EPYC)"}, {"method": "PBE", "program": "VASP 6.6.1", "caution": "Some of these results are doubtful; see the notes after them.", "values": {"formation energy": -1.56}, "minus_measured": {"formation energy": -0.132}, "volume_above_measured_percent": 18.8}, {"method": "PBE", "program": "our DFT code", "caution": "Some of these results are doubtful; see the notes after them.", "values": {"formation energy": -1.568}, "minus_measured": {"formation energy": -0.14}, "volume_above_measured_percent": 19.0, "vCPU_hours": 1.8, "longest_run": "Our DFT code, PBE relaxation (72 atoms, 12 k-points, 13 steps): 2.0 min on 16 vCPUs (AMD EPYC)"}, {"method": "PBEsol", "program": "our DFT code", "values": {"formation energy": -1.556}, "minus_measured": {"formation energy": -0.128}, "volume_above_measured_percent": 5.5, "vCPU_hours": 1.1, "longest_run": "Our DFT code, PBEsol single point with band energies (72 atoms, 12 k-points, bands at 39 k-points): 80 s on 16 vCPUs (AMD EPYC)"}, {"method": "revPBE", "program": "our DFT code", "caution": "Some of these results are doubtful; see the notes after them.", "values": {"formation energy": -1.49}, "minus_measured": {"formation energy": -0.062}, "volume_above_measured_percent": 45.2, "vCPU_hours": 1.5, "longest_run": "Our DFT code, revPBE relaxation (72 atoms, 12 k-points, 14 steps): 1.7 min on 16 vCPUs (AMD EPYC)"}, {"method": "RPBE", "program": "our DFT code", "caution": "Some of these results are doubtful; see the notes after them.", "values": {"formation energy": -1.503}, "minus_measured": {"formation energy": -0.075}, "volume_above_measured_percent": 38.0, "vCPU_hours": 2.0, "longest_run": "Our DFT code, RPBE relaxation (72 atoms, 12 k-points, 14 steps): 3.5 min on 16 vCPUs (Intel Xeon)"}], "GGAs with dispersion forces": [{"method": "BEEF-vdW", "program": "VASP 6.6.1", "values": {"formation energy": -1.571}, "minus_measured": {"formation energy": -0.143}, "volume_above_measured_percent": 13.6}, {"method": "optB86b-vdW", "program": "VASP 6.6.1", "values": {"formation energy": -1.629}, "minus_measured": {"formation energy": -0.201}, "volume_above_measured_percent": 0.4}, {"method": "optB88-vdW", "program": "VASP 6.6.1", "values": {"formation energy": -1.716}, "minus_measured": {"formation energy": -0.288}, "volume_above_measured_percent": 0.9}, {"method": "PBE+D3", "program": "our DFT code", "caution": "Some of these results are doubtful; see the notes after them.", "values": {"formation energy": -1.553}, "minus_measured": {"formation energy": -0.125}, "volume_above_measured_percent": 3.8, "vCPU_hours": 1.4, "longest_run": "Our DFT code, PBE+D3 relaxation (72 atoms, 40 k-points, 3 steps): 92 s on 16 vCPUs (Intel Xeon)"}, {"method": "rev-vdW-DF2", "program": "VASP 6.6.1", "values": {"formation energy": -1.617}, "minus_measured": {"formation energy": -0.189}, "volume_above_measured_percent": 1.6}, {"method": "revPBE+D3", "program": "our DFT code", "caution": "Some of these results are doubtful; see the notes after them.", "values": {"formation energy": -1.459}, "minus_measured": {"formation energy": -0.031}, "volume_above_measured_percent": 4.2, "vCPU_hours": 1.1, "longest_run": "Our DFT code, revPBE+D3 relaxation (72 atoms, 12 k-points, 11 steps): 68 s on 16 vCPUs (AMD EPYC)"}, {"method": "rVV10", "program": "VASP 6.6.1", "values": {"formation energy": -1.694}, "minus_measured": {"formation energy": -0.266}, "volume_above_measured_percent": 0.8}, {"method": "vdW-DF-cx", "program": "VASP 6.6.1", "values": {"formation energy": -1.556}, "minus_measured": {"formation energy": -0.128}, "volume_above_measured_percent": 3.1}, {"method": "vdW-DF2", "program": "VASP 6.6.1", "values": {"formation energy": -1.863}, "minus_measured": {"formation energy": -0.435}, "volume_above_measured_percent": 8.5}, {"method": "vdW-DF3-opt2", "program": "VASP 6.6.1", "values": {"formation energy": -1.644}, "minus_measured": {"formation energy": -0.216}, "volume_above_measured_percent": -0.5}, {"method": "BEEF-vdW, with its ensemble's spread", "program": "VASP 6.6.1", "relaxed_again_from": "r²SCAN+rVV10", "uncertainty_of_the_calculation": {"formation energy": 0.22}, "values": {"formation energy": -1.571}, "minus_measured": {"formation energy": -0.143}}], "meta-GGAs": [{"method": "revTPSS", "program": "VASP 6.6.1", "notes": ["In our tests this functional took one or more elements, which it isn't run on, to energies that seem too low by over 0.1 eV per atom. A compound could do the same."], "caution": "Some of these results are doubtful; see the notes after them.", "values": {"formation energy": -1.423}, "minus_measured": {"formation energy": 0.005}, "volume_above_measured_percent": 23.3}, {"method": "r²SCAN", "program": "our DFT code", "values": {"formation energy": -1.64, "cohesive energy": 5.53}, "minus_measured": {"formation energy": -0.212, "cohesive energy": 0.32}, "volume_above_measured_percent": 2.2, "vCPU_hours": 1.2, "longest_run": "Our DFT code, r²SCAN single point with band energies (72 atoms, 12 k-points, bands at 39 k-points): 76 s on 16 vCPUs (AMD EPYC)"}, {"method": "r²SCAN", "program": "VASP 6.6.1", "values": {"formation energy": -1.636, "cohesive energy": 5.46}, "minus_measured": {"formation energy": -0.208, "cohesive energy": 0.25}, "volume_above_measured_percent": 2.3, "notes_on_the_results": {"notes": ["With this program's PAW files, the cohesive energies of rhenium and some actinides lie 0.1 eV per atom or more from another program's."]}}, {"method": "r²SCAN+D3", "program": "our DFT code", "caution": "Some of these results are doubtful; see the notes after them.", "values": {"formation energy": -1.641}, "minus_measured": {"formation energy": -0.213}, "volume_above_measured_percent": -1.7, "vCPU_hours": 1.5, "longest_run": "Our DFT code, r²SCAN+D3 single point with band energies (72 atoms, 12 k-points, bands at 39 k-points): 85 s on 16 vCPUs (AMD EPYC)"}, {"method": "r²SCAN+D4", "program": "our DFT code", "values": {"formation energy": -1.661}, "minus_measured": {"formation energy": -0.233}, "volume_above_measured_percent": -1.4, "vCPU_hours": 1.6, "longest_run": "Our DFT code, r²SCAN+D4 relaxation (72 atoms, 12 k-points, 9 steps): 2.4 min on 16 vCPUs (Intel Xeon)"}, {"method": "r²SCAN+rVV10", "program": "our DFT code", "values": {"formation energy": -1.647, "cohesive energy": 5.64}, "minus_measured": {"formation energy": -0.219, "cohesive energy": 0.43}, "volume_above_measured_percent": -3.7, "vCPU_hours": 2.1, "longest_run": "Our DFT code, r²SCAN+rVV10 single point (72 atoms, 12 k-points, spin-polarised): 2.0 min on 16 vCPUs (Intel Xeon)"}, {"method": "r²SCAN+rVV10, corrected for spin–orbit coupling", "program": "our DFT code", "structure_from": "r²SCAN+rVV10", "spin_orbit_shift_from": {"formation energy": "r²SCAN+rVV10+SOC in our DFT code", "cohesive energy": "r²SCAN+rVV10+SOC in our DFT code"}, "values": {"formation energy": -1.629}, "minus_measured": {"formation energy": -0.201}, "vCPU_hours": 0.44, "longest_run": "Our DFT code, r²SCAN+rVV10+SOC single point with band energies (72 atoms, 6 k-points, bands at 9 k-points): 98 s on 16 vCPUs (AMD EPYC)"}, {"method": "r²SCAN, corrected for spin–orbit coupling", "program": "our DFT code", "structure_from": "r²SCAN", "spin_orbit_shift_from": {"formation energy": "r²SCAN+SOC in our DFT code", "cohesive energy": "r²SCAN+SOC in our DFT code"}, "values": {"formation energy": -1.622}, "minus_measured": {"formation energy": -0.194}, "vCPU_hours": 0.31, "longest_run": "Our DFT code, r²SCAN+SOC single point with band energies (72 atoms, 6 k-points, bands at 8 k-points): 69 s on 16 vCPUs (AMD EPYC)"}], "hybrid functionals": [{"method": "B3LYP", "program": "our DFT code", "caution": "Some of these results are doubtful; see the notes after them.", "values": {"formation energy": -1.65}, "minus_measured": {"formation energy": -0.222}, "volume_above_measured_percent": 20.0, "vCPU_hours": 5.7, "longest_run": "Our DFT code, B3LYP relaxation (72 atoms, 4 k-points, 10 steps): 4.7 min on 32 vCPUs (AMD EPYC)"}, {"method": "HSE06", "program": "our DFT code", "caution": "Some of these results are doubtful; see the notes after them.", "values": {"formation energy": -1.445}, "minus_measured": {"formation energy": -0.017}, "volume_above_measured_percent": 13.5, "vCPU_hours": 4.9, "longest_run": "Our DFT code, HSE06 relaxation (72 atoms, 4 k-points, 9 steps): 3.1 min on 32 vCPUs (AMD EPYC)"}, {"method": "HSE06+D3", "program": "our DFT code", "caution": "Some of these results are doubtful; see the notes after them.", "values": {"formation energy": -1.387}, "minus_measured": {"formation energy": 0.041}, "volume_above_measured_percent": -0.9, "vCPU_hours": 4.3, "longest_run": "Our DFT code, HSE06+D3 relaxation (72 atoms, 4 k-points, 10 steps): 3.0 min on 32 vCPUs (AMD EPYC)"}, {"method": "HSEsol", "program": "our DFT code", "values": {"formation energy": -1.455}, "minus_measured": {"formation energy": -0.027}, "volume_above_measured_percent": 3.8, "vCPU_hours": 18, "longest_run": "Our DFT code, HSEsol relaxation (72 atoms, 4 k-points, 10 steps): 26 min on 32 vCPUs (AMD EPYC)"}, {"method": "PBE0", "program": "our DFT code", "caution": "Some of these results are doubtful; see the notes after them.", "values": {"formation energy": -1.456}, "minus_measured": {"formation energy": -0.028}, "volume_above_measured_percent": 13.3, "vCPU_hours": 5.0, "longest_run": "Our DFT code, PBE0 relaxation (72 atoms, 4 k-points, 9 steps): 3.9 min on 32 vCPUs (Intel Xeon)"}, {"method": "r²SCAN0", "program": "our DFT code", "values": {"formation energy": -1.499}, "minus_measured": {"formation energy": -0.071}, "volume_above_measured_percent": 1.6, "vCPU_hours": 3.7, "longest_run": "Our DFT code, r²SCAN0 relaxation (72 atoms, 4 k-points, 11 steps): 2.8 min on 32 vCPUs (AMD EPYC)"}, {"method": "r²SCANh", "program": "our DFT code", "values": {"formation energy": -1.581}, "minus_measured": {"formation energy": -0.153}, "volume_above_measured_percent": 2.0, "vCPU_hours": 3.4, "longest_run": "Our DFT code, r²SCANh relaxation (72 atoms, 4 k-points, 8 steps): 2.5 min on 32 vCPUs (AMD EPYC)"}, {"method": "HSE06, corrected for spin–orbit coupling", "program": "our DFT code", "structure_from": "HSE06", "spin_orbit_shift_from": {"formation energy": "r²SCAN+SOC in our DFT code"}, "caution": "Some of these results are doubtful; see the notes after them.", "values": {"formation energy": -1.428}, "minus_measured": {"formation energy": 0.0}, "vCPU_hours": 2.6, "longest_run": "Our DFT code, HSE06+SOC single point (72 atoms, 4 k-points): 4.0 min on 32 vCPUs (AMD EPYC)"}]}, "without_a_value": [{"methods": ["SCAN in VASP"], "why": "Our set-up doesn't run it."}, {"methods": ["HSE06 in VASP"], "why": "Our set-up doesn't run it."}, {"methods": ["AM05 in VASP"], "why": "Our set-up doesn't run it."}, {"methods": ["LAK in VASP"], "why": "Our set-up doesn't run it."}, {"methods": ["PBEsol in VASP"], "why": "Our set-up doesn't run it."}, {"methods": ["r²SCAN in ABINIT"], "why": "It gave no result. Our own script stopped ABINIT's run of band energies, because its log had been silent for 30 minutes. But ABINIT logs only the first k-point of such a run, so it was probably still working. That is listed as an error, though the stop was ours."}, {"methods": ["MS2 in VASP"], "why": "It gave no result. The electrons did not reach self-consistency."}, {"methods": ["r²SCAN-L in VASP"], "why": "Our set-up doesn't run it."}, {"methods": ["OFR2 in VASP"], "why": "Our set-up doesn't run it."}, {"methods": ["AFQMC on cohesion"], "why": "Our set-up doesn't run it: AFQMC isn't set up for Re, for want of an atomic dataset with which its Hartree–Fock and RPA parts are known to be sound."}, {"methods": ["diffusion Monte Carlo on cohesion"], "why": "Our set-up doesn't run it: The orbitals of this crystal for diffusion Monte Carlo could need more than the 108 GiB of memory that it is given here."}, {"methods": ["the RPA on formation and cohesion"], "why": "Our set-up doesn't run it: For the cell of this crystal, with 72 atoms in 1058 Å³, one of the RPA's runs could outlast the 20 hours on 32 vCPUs that a run is given here. The time also goes by a cell's electrons and its symmetry."}], "notes_on_the_results": {"notes_on_several_methods": [{"methods": ["BLYP", "PBE", "revPBE", "RPBE", "revTPSS", "B3LYP", "HSE06", "PBE0", "HSE06, corrected for spin–orbit coupling"], "note": "Its relaxation moved far from the starting structure, so its bonding may differ from the real crystal's."}, {"methods": ["BLYP", "revPBE", "RPBE", "revTPSS", "B3LYP"], "note": "Its layers, chains or molecules are all but unbound in this functional, so its volume probably depends on where the relaxation stopped."}, {"methods": ["PBE+D3", "revPBE+D3", "r²SCAN+D3", "HSE06+D3"], "note": "D3's coefficients change steeply with this crystal's size, which may have given it a false cell, energy, modulus or magnetic order."}]}}